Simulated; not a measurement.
{"formula": "NaF", "space_group": "Fm-3m", "property": "heat capacity and entropy", "units": {"heat capacity": "J/(K·mol of atoms)", "standard entropy": "J/(K·mol of atoms)"}, "notes": ["A measured heat capacity is at constant pressure, and so tends to lie above one at constant volume. It also includes any share of the spins and of the conduction electrons.", "A measured entropy includes any share of the spins and of the conduction electrons, and what expansion adds, which a value at a fixed volume leaves out.", "The starting structure is a measured one from the Crystallography Open Database, with 2 atoms in the primitive cell.", "A method without structure_from relaxed the crystal itself. Its time sums all of its runs on this crystal, with any search of magnetic orders. A method with structure_from starts from that ground state, whose runs its time leaves out, and so does one with relaxed_again_from, which then relaxes the crystal by its own method. Runs on elements and free atoms, which many crystals share, are mostly left out too. Machines differ, so like runs' times can differ severalfold. K-points are counted before symmetry."], "measured": [{"quantity": "heat capacity", "value": 23.45, "conditions": "at 300 K", "source": "quoted by Nath et al., arXiv:1603.06924, 2016"}, {"quantity": "standard entropy", "value": 25.55, "conditions": "at 298 K", "source": "quoted by the CRC Handbook of Chemistry and Physics, 2000"}], "calculated": {"learned potentials": [{"method": "PET-MAD", "program": "the learned potential PET-MAD", "relaxed_again_from": "r²SCAN", "calculation": "harmonic phonons in a learned potential", "qualified_as": {"heat capacity": "harmonic, at constant volume, on a structure that the potential relaxed and DFT didn't, at 298 K", "standard entropy": "harmonic, on a structure that the potential relaxed and DFT didn't, at 298 K"}, "values": {"heat capacity": 22.3, "standard entropy": 24.4}, "minus_measured": {"heat capacity": -1.1, "standard entropy": -1.2}, "vCPU_hours": 0.042, "longest_run": "phonopy, phonon spectrum and thermal properties from given force constants (2 atoms): 2 s on 4 vCPUs (AMD EPYC)"}, {"method": "PET-MAD, quasi-harmonic to first order, at constant pressure, on a structure that the potential relaxed and DFT didn't, at 300 K", "program": "the learned potential PET-MAD", "relaxed_again_from": "r²SCAN", "calculation": "quasi-harmonic phonons in a learned potential", "values": {"heat capacity": 23.5}, "minus_measured": {"heat capacity": 0.1}, "vCPU_hours": 0.05, "longest_run": "The learned potential PET-MAD, relaxation, and quasi-harmonic phonons in supercells (2-atom unit cell): 34 s on 4 vCPUs (AMD EPYC)"}, {"method": "PET-OMAD", "program": "the learned potential PET-OMAD", "relaxed_again_from": "r²SCAN", "calculation": "harmonic phonons in a learned potential", "qualified_as": {"heat capacity": "harmonic, at constant volume, on a structure that the potential relaxed and DFT didn't, at 298 K", "standard entropy": "harmonic, on a structure that the potential relaxed and DFT didn't, at 298 K"}, "values": {"heat capacity": 22.7, "standard entropy": 26.3}, "minus_measured": {"heat capacity": -0.8, "standard entropy": 0.8}, "vCPU_hours": 0.02, "longest_run": "phonopy, phonon spectrum and thermal properties from given force constants (2 atoms): 2 s on 4 vCPUs (AMD EPYC)"}, {"method": "PET-OMAD, quasi-harmonic to first order, at constant pressure, on a structure that the potential relaxed and DFT didn't, at 300 K", "program": "the learned potential PET-OMAD", "relaxed_again_from": "r²SCAN", "calculation": "quasi-harmonic phonons in a learned potential", "values": {"heat capacity": 24.0}, "minus_measured": {"heat capacity": 0.6}, "vCPU_hours": 0.05, "longest_run": "The learned potential PET-OMAD, relaxation, and quasi-harmonic phonons in supercells (2-atom unit cell): 29 s on 4 vCPUs (AMD EPYC)"}, {"method": "PET-OMat", "program": "the learned potential PET-OMat", "relaxed_again_from": "r²SCAN", "calculation": "harmonic phonons in a learned potential", "qualified_as": {"heat capacity": "harmonic, at constant volume, on a structure that the potential relaxed and DFT didn't, at 298 K", "standard entropy": "harmonic, on a structure that the potential relaxed and DFT didn't, at 298 K"}, "values": {"heat capacity": 22.7, "standard entropy": 26.6}, "minus_measured": {"heat capacity": -0.8, "standard entropy": 1.1}, "vCPU_hours": 0.02, "longest_run": "phonopy, phonon spectrum and thermal properties from given force constants (2 atoms): 2 s on 4 vCPUs (AMD EPYC)"}, {"method": "PET-OMat, quasi-harmonic to first order, at constant pressure, on a structure that the potential relaxed and DFT didn't, at 300 K", "program": "the learned potential PET-OMat", "relaxed_again_from": "r²SCAN", "calculation": "quasi-harmonic phonons in a learned potential", "values": {"heat capacity": 24.2}, "minus_measured": {"heat capacity": 0.8}, "vCPU_hours": 0.049, "longest_run": "The learned potential PET-OMat, relaxation, and quasi-harmonic phonons in supercells (2-atom unit cell): 28 s on 4 vCPUs (AMD EPYC)"}], "GGAs": [{"method": "PBEsol, quasi-harmonic to first order, at constant pressure, with the electrons' part, if any, at 300 K, on the crystal relaxed again in that", "program": "The DFT code; the learned potential PET-OMAD; the learned potential PET-MAD; the learned potential PET-OMat", "relaxed_again_from": "r²SCAN", "calculation": "quasi-harmonic phonons", "notes": ["Learned potentials only chose its wavevectors and screened its stability."], "values": {"heat capacity": 23.9}, "minus_measured": {"heat capacity": 0.4}, "vCPU_hours": 0.16, "longest_run": "PBEsol single point (8 atoms, 112 k-points, 527 eV cutoff): 10 s on 4 vCPUs (Intel Xeon)"}], "meta-GGAs": [{"method": "r²SCAN, quasi-harmonic to first order, at constant pressure, with the electrons' part, if any, at 300 K", "program": "The DFT code; the learned potential PET-OMAD; the learned potential PET-MAD; the learned potential PET-OMat", "structure_from": "r²SCAN", "calculation": "quasi-harmonic phonons", "notes": ["Learned potentials only chose its wavevectors and screened its stability."], "values": {"heat capacity": 23.4}, "minus_measured": {"heat capacity": -0.1}, "vCPU_hours": 0.3, "longest_run": "r²SCAN single point (8 atoms, 100 k-points): 15 s on 4 vCPUs (Intel Xeon Platinum 8488C)"}]}}